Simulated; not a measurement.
{"formula": "CdGa2S4", "space_group": "I-4", "property": "cell", "units": {"volume": "Å³ per atom", "a": "Å", "c": "Å"}, "notes": ["The measured volume is a single paper's, mostly at room temperature, and other papers' can differ from it by 1 or 2%.", "A calculated cell leaves out zero-point and thermal expansion, unless its method names them.", "The starting structure is a measured one from the Crystallography Open Database, with 7 atoms in the primitive cell.", "A method without structure_from relaxed the crystal itself. Its time sums all of its runs on this crystal, with any search of magnetic orders. A method with structure_from starts from that ground state, whose runs its time leaves out, and so does one with relaxed_again_from, which then relaxes the crystal by its own method. Runs on elements and free atoms, which many crystals share, are mostly left out too. Machines differ, so like runs' times can differ severalfold. K-points are counted before symmetry."], "measured": [{"quantity": "volume", "value": 22.37, "conditions": "at an unlisted temperature", "source": "Hahn et al., Zeitschrift für anorganische und allgemeine Chemie 279, 241, 1955; COD 1537372"}, {"quantity": "a", "value": 5.576, "conditions": "at an unlisted temperature", "source": "Hahn et al., Zeitschrift für anorganische und allgemeine Chemie 279, 241, 1955; COD 1537372"}, {"quantity": "c", "value": 10.074, "conditions": "at an unlisted temperature", "source": "Hahn et al., Zeitschrift für anorganische und allgemeine Chemie 279, 241, 1955; COD 1537372"}], "calculated": {"the local density approximation": [{"method": "LDA", "program": "our DFT code", "values": {"volume": 21.31, "a": 5.433, "c": 10.109}, "minus_measured": {"volume": -1.06, "a": -0.143, "c": 0.035}, "volume_above_measured_percent": -4.7, "vCPU_hours": 0.041, "longest_run": "Our DFT code, LDA single point (7 atoms, 245 k-points): 10 s on 4 vCPUs (AMD EPYC)"}], "GGAs": [{"method": "AM05", "program": "VASP 6.6.1", "values": {"volume": 22.66, "a": 5.561, "c": 10.256}, "minus_measured": {"volume": 0.29, "a": -0.015, "c": 0.182}, "volume_above_measured_percent": 1.3}, {"method": "BLYP", "program": "our DFT code", "values": {"volume": 25.17, "a": 5.766, "c": 10.602}, "minus_measured": {"volume": 2.8, "a": 0.19, "c": 0.528}, "volume_above_measured_percent": 12.5, "vCPU_hours": 0.043, "longest_run": "Our DFT code, BLYP single point with band energies (7 atoms, 4×4×4 k-mesh, bands at 62 k-points): 11 s on 4 vCPUs (AMD EPYC)"}, {"method": "PBE", "program": "VASP 6.6.1", "values": {"volume": 23.57, "a": 5.64, "c": 10.375}, "minus_measured": {"volume": 1.2, "a": 0.064, "c": 0.301}, "volume_above_measured_percent": 5.4}, {"method": "PBE", "program": "our DFT code", "values": {"volume": 23.59, "a": 5.644, "c": 10.367}, "minus_measured": {"volume": 1.22, "a": 0.068, "c": 0.293}, "volume_above_measured_percent": 5.5, "vCPU_hours": 0.048, "longest_run": "Our DFT code, PBE single point with band energies (7 atoms, 4×4×4 k-mesh, bands at 80 k-points): 12 s on 4 vCPUs (AMD EPYC)"}, {"method": "PBEsol", "program": "our DFT code", "values": {"volume": 22.18, "a": 5.52, "c": 10.191}, "minus_measured": {"volume": -0.19, "a": -0.056, "c": 0.117}, "volume_above_measured_percent": -0.9, "vCPU_hours": 0.043, "longest_run": "Our DFT code, PBEsol single point (7 atoms, 245 k-points): 11 s on 4 vCPUs (AMD EPYC)"}, {"method": "PBEsol", "program": "VASP 6.6.1", "values": {"volume": 22.17, "a": 5.521, "c": 10.186}, "minus_measured": {"volume": -0.2, "a": -0.055, "c": 0.112}, "volume_above_measured_percent": -0.9}, {"method": "revPBE", "program": "our DFT code", "values": {"volume": 24.5, "a": 5.723, "c": 10.474}, "minus_measured": {"volume": 2.13, "a": 0.147, "c": 0.4}, "volume_above_measured_percent": 9.5, "vCPU_hours": 0.04, "longest_run": "Our DFT code, revPBE relaxation (7 atoms, 4×4×4 k-mesh, 6 steps): 10 s on 4 vCPUs (AMD EPYC)"}, {"method": "RPBE", "program": "our DFT code", "values": {"volume": 24.82, "a": 5.749, "c": 10.514}, "minus_measured": {"volume": 2.45, "a": 0.173, "c": 0.44}, "volume_above_measured_percent": 10.9, "vCPU_hours": 0.044, "longest_run": "Our DFT code, RPBE single point with band energies (7 atoms, 4×4×4 k-mesh, bands at 62 k-points): 11 s on 4 vCPUs (AMD EPYC)"}], "GGAs with dispersion forces": [{"method": "BEEF-vdW", "program": "VASP 6.6.1", "values": {"volume": 23.91, "a": 5.674, "c": 10.4}, "minus_measured": {"volume": 1.54, "a": 0.098, "c": 0.326}, "volume_above_measured_percent": 6.9}, {"method": "optB86b-vdW", "program": "VASP 6.6.1", "values": {"volume": 22.53, "a": 5.55, "c": 10.239}, "minus_measured": {"volume": 0.16, "a": -0.026, "c": 0.165}, "volume_above_measured_percent": 0.7}, {"method": "optB88-vdW", "program": "VASP 6.6.1", "values": {"volume": 22.94, "a": 5.581, "c": 10.307}, "minus_measured": {"volume": 0.57, "a": 0.005, "c": 0.233}, "volume_above_measured_percent": 2.5}, {"method": "PBE+D3", "program": "our DFT code", "values": {"volume": 22.3, "a": 5.529, "c": 10.213}, "minus_measured": {"volume": -0.07, "a": -0.047, "c": 0.139}, "volume_above_measured_percent": -0.3, "vCPU_hours": 0.041, "longest_run": "Our DFT code, PBE+D3 single point with band energies (7 atoms, 4×4×4 k-mesh, bands at 80 k-points): 12 s on 4 vCPUs (AMD EPYC)"}, {"method": "rev-vdW-DF2", "program": "VASP 6.6.1", "values": {"volume": 22.63, "a": 5.556, "c": 10.262}, "minus_measured": {"volume": 0.26, "a": -0.02, "c": 0.188}, "volume_above_measured_percent": 1.1}, {"method": "revPBE+D3", "program": "our DFT code", "values": {"volume": 21.82, "a": 5.488, "c": 10.14}, "minus_measured": {"volume": -0.55, "a": -0.088, "c": 0.066}, "volume_above_measured_percent": -2.5, "vCPU_hours": 0.044, "longest_run": "Our DFT code, revPBE+D3 single point with band energies (7 atoms, 75 k-points, bands at 80 k-points): 12 s on 4 vCPUs (AMD EPYC)"}, {"method": "rVV10", "program": "VASP 6.6.1", "values": {"volume": 23.2, "a": 5.602, "c": 10.35}, "minus_measured": {"volume": 0.83, "a": 0.026, "c": 0.276}, "volume_above_measured_percent": 3.7}, {"method": "vdW-DF-cx", "program": "VASP 6.6.1", "values": {"volume": 22.18, "a": 5.523, "c": 10.179}, "minus_measured": {"volume": -0.19, "a": -0.053, "c": 0.105}, "volume_above_measured_percent": -0.9}, {"method": "vdW-DF2", "program": "VASP 6.6.1", "values": {"volume": 24.95, "a": 5.741, "c": 10.598}, "minus_measured": {"volume": 2.58, "a": 0.165, "c": 0.524}, "volume_above_measured_percent": 11.5}, {"method": "vdW-DF3-opt2", "program": "VASP 6.6.1", "values": {"volume": 22.44, "a": 5.539, "c": 10.24}, "minus_measured": {"volume": 0.07, "a": -0.037, "c": 0.166}, "volume_above_measured_percent": 0.3}], "meta-GGAs": [{"method": "LAK", "program": "VASP 6.6.1", "values": {"volume": 23.69, "a": 5.669, "c": 10.318}, "minus_measured": {"volume": 1.32, "a": 0.093, "c": 0.244}, "volume_above_measured_percent": 5.9}, {"method": "MS2", "program": "VASP 6.6.1", "values": {"volume": 22.82, "a": 5.592, "c": 10.215}, "minus_measured": {"volume": 0.45, "a": 0.016, "c": 0.141}, "volume_above_measured_percent": 2.0}, {"method": "OFR2", "program": "VASP 6.6.1", "values": {"volume": 22.29, "a": 5.54, "c": 10.17}, "minus_measured": {"volume": -0.08, "a": -0.036, "c": 0.096}, "volume_above_measured_percent": -0.4}, {"method": "revTPSS", "program": "VASP 6.6.1", "values": {"volume": 22.91, "a": 5.61, "c": 10.19}, "minus_measured": {"volume": 0.54, "a": 0.034, "c": 0.116}, "volume_above_measured_percent": 2.4}, {"method": "r²SCAN", "program": "our DFT code", "values": {"volume": 22.84, "a": 5.6, "c": 10.198}, "minus_measured": {"volume": 0.47, "a": 0.024, "c": 0.124}, "volume_above_measured_percent": 2.1, "vCPU_hours": 0.062, "longest_run": "Our DFT code, r²SCAN single point (7 atoms, 4×4×4 k-mesh, spin-polarised): 17 s on 4 vCPUs (Intel Xeon)"}, {"method": "r²SCAN", "program": "VASP 6.6.1", "values": {"volume": 22.84, "a": 5.596, "c": 10.209}, "minus_measured": {"volume": 0.47, "a": 0.02, "c": 0.135}, "volume_above_measured_percent": 2.1}, {"method": "r²SCAN", "program": "ABINIT 10.8.3", "values": {"volume": 22.85, "a": 5.599, "c": 10.204}, "minus_measured": {"volume": 0.48, "a": 0.023, "c": 0.13}, "volume_above_measured_percent": 2.1}, {"method": "r²SCAN+D3", "program": "our DFT code", "values": {"volume": 22.36, "a": 5.555, "c": 10.142}, "minus_measured": {"volume": -0.01, "a": -0.021, "c": 0.068}, "volume_above_measured_percent": -0.1, "vCPU_hours": 0.058, "longest_run": "Our DFT code, r²SCAN+D3 relaxation (7 atoms, 4×4×4 k-mesh, 6 steps): 14 s on 4 vCPUs (AMD EPYC)"}, {"method": "r²SCAN+D4", "program": "our DFT code", "values": {"volume": 22.43, "a": 5.562, "c": 10.15}, "minus_measured": {"volume": 0.06, "a": -0.014, "c": 0.076}, "volume_above_measured_percent": 0.3, "vCPU_hours": 0.051, "longest_run": "Our DFT code, r²SCAN+D4 relaxation (7 atoms, 4×4×4 k-mesh, 6 steps): 13 s on 4 vCPUs (AMD EPYC)"}, {"method": "r²SCAN+rVV10", "program": "our DFT code", "values": {"volume": 22.37, "a": 5.556, "c": 10.144}, "minus_measured": {"volume": 0.0, "a": -0.02, "c": 0.07}, "volume_above_measured_percent": 0.0, "vCPU_hours": 0.05, "longest_run": "Our DFT code, r²SCAN+rVV10 single point with band energies (7 atoms, 4×4×4 k-mesh, bands at 80 k-points): 15 s on 4 vCPUs (AMD EPYC)"}, {"method": "r²SCAN-L", "program": "VASP 6.6.1", "values": {"volume": 22.91, "a": 5.607, "c": 10.203}, "minus_measured": {"volume": 0.54, "a": 0.031, "c": 0.129}, "volume_above_measured_percent": 2.4}, {"method": "SCAN", "program": "VASP 6.6.1", "values": {"volume": 22.67, "a": 5.574, "c": 10.218}, "minus_measured": {"volume": 0.3, "a": -0.002, "c": 0.144}, "volume_above_measured_percent": 1.3}], "hybrid functionals": [{"method": "B3LYP", "program": "our DFT code", "values": {"volume": 24.3, "a": 5.706, "c": 10.45}, "minus_measured": {"volume": 1.93, "a": 0.13, "c": 0.376}, "volume_above_measured_percent": 8.6, "vCPU_hours": 0.3, "longest_run": "Our DFT code, B3LYP relaxation (7 atoms, 32 k-points, 6 steps): 25 s on 16 vCPUs (AMD EPYC)"}, {"method": "HSE06", "program": "our DFT code", "values": {"volume": 23.1, "a": 5.608, "c": 10.284}, "minus_measured": {"volume": 0.73, "a": 0.032, "c": 0.21}, "volume_above_measured_percent": 3.2, "vCPU_hours": 0.31, "longest_run": "Our DFT code, HSE06 relaxation (7 atoms, 32 k-points, 4 steps): 30 s on 16 vCPUs (AMD EPYC)"}, {"method": "HSE06", "program": "VASP 6.6.1", "values": {"volume": 23.12, "a": 5.611, "c": 10.282}, "minus_measured": {"volume": 0.75, "a": 0.035, "c": 0.208}, "volume_above_measured_percent": 3.3}, {"method": "HSE06+D3", "program": "our DFT code", "values": {"volume": 21.83, "a": 5.505, "c": 10.085}, "minus_measured": {"volume": -0.54, "a": -0.071, "c": 0.011}, "volume_above_measured_percent": -2.4, "vCPU_hours": 0.3, "longest_run": "Our DFT code, HSE06+D3 relaxation (7 atoms, 32 k-points, 5 steps): 28 s on 16 vCPUs (AMD EPYC)"}, {"method": "HSEsol", "program": "our DFT code", "values": {"volume": 22.17, "a": 5.536, "c": 10.13}, "minus_measured": {"volume": -0.2, "a": -0.04, "c": 0.056}, "volume_above_measured_percent": -0.9, "vCPU_hours": 0.6, "longest_run": "Our DFT code, HSEsol relaxation (7 atoms, 32 k-points, 4 steps): 86 s on 16 vCPUs (AMD EPYC)"}, {"method": "PBE0", "program": "our DFT code", "values": {"volume": 23.01, "a": 5.604, "c": 10.258}, "minus_measured": {"volume": 0.64, "a": 0.028, "c": 0.184}, "volume_above_measured_percent": 2.8, "vCPU_hours": 0.31, "longest_run": "Our DFT code, PBE0 relaxation (7 atoms, 32 k-points, 4 steps): 32 s on 16 vCPUs (AMD EPYC)"}, {"method": "r²SCAN0", "program": "our DFT code", "values": {"volume": 22.69, "a": 5.589, "c": 10.172}, "minus_measured": {"volume": 0.32, "a": 0.013, "c": 0.098}, "volume_above_measured_percent": 1.4, "vCPU_hours": 0.27, "longest_run": "Our DFT code, r²SCAN single point with band energies (7 atoms, 4×4×4 k-mesh, bands at 80 k-points): 24 s on 4 vCPUs (AMD EPYC)"}, {"method": "r²SCANh", "program": "our DFT code", "values": {"volume": 22.78, "a": 5.594, "c": 10.194}, "minus_measured": {"volume": 0.41, "a": 0.018, "c": 0.12}, "volume_above_measured_percent": 1.8, "vCPU_hours": 0.28, "longest_run": "Our DFT code, r²SCAN single point with band energies (7 atoms, 4×4×4 k-mesh, bands at 80 k-points): 24 s on 4 vCPUs (AMD EPYC)"}]}}